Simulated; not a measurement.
{"formula": "Cr7C3", "space_group": "Pnma", "property": "cell", "units": {"volume": "Å³ per atom", "a": "Å", "b": "Å", "c": "Å"}, "notes": ["The measured volume is a single paper's, mostly at room temperature, and other papers' can differ from it by 1 or 2%.", "A calculated cell leaves out zero-point and thermal expansion, unless its method names them.", "The starting structure is a measured one from the Crystallography Open Database, with 40 atoms in the primitive cell.", "Each ground state has the lowest of a few collinear magnetic orders, which needn't be the real crystal's.", "A method without structure_from relaxed the crystal itself. Its time sums all of its runs on this crystal, with any search of magnetic orders. A method with structure_from starts from that ground state, whose runs its time leaves out, and so does one with relaxed_again_from, which then relaxes the crystal by its own method. Runs on elements and free atoms, which many crystals share, are mostly left out too. Machines differ, so like runs' times can differ severalfold. K-points are counted before symmetry."], "measured": [{"quantity": "volume", "value": 9.63, "conditions": "at an unlisted temperature", "source": "Annales de Chimie (Paris) 5, 461, 1970; COD 1009019"}, {"quantity": "a", "value": 4.526, "conditions": "at an unlisted temperature", "source": "Annales de Chimie (Paris) 5, 461, 1970; COD 1009019"}, {"quantity": "b", "value": 7.01, "conditions": "at an unlisted temperature", "source": "Annales de Chimie (Paris) 5, 461, 1970; COD 1009019"}, {"quantity": "c", "value": 12.142, "conditions": "at an unlisted temperature", "source": "Annales de Chimie (Paris) 5, 461, 1970; COD 1009019"}], "calculated": {"learned potentials": [{"method": "MACE-MPA-0 (a learned potential that was trained on PBE), at its own relaxed structure and not DFT's", "program": "UPET 0.3.1; MACE 0.3.16; ASE 3.30", "calculation": "a look by learned potentials", "values": {"volume": 9.32}, "minus_measured": {"volume": -0.31}, "vCPU_hours": 0.44, "longest_run": "The learned potentials MACE-MPA-0, PET-MAD, PET-OMat and PET-OMATPES, relaxation in each (80 atoms): 65 s on 4 vCPUs (Intel Xeon)", "time_is_shared_with": ["PET-OMATPES", "PET-OMat"]}, {"method": "PET-OMat (a learned potential that was trained on PBE), at its own relaxed structure and not DFT's", "program": "UPET 0.3.1; MACE 0.3.16; ASE 3.30", "calculation": "a look by learned potentials", "values": {"volume": 9.36}, "minus_measured": {"volume": -0.27}, "vCPU_hours": 0.44, "longest_run": "The learned potentials MACE-MPA-0, PET-MAD, PET-OMat and PET-OMATPES, relaxation in each (80 atoms): 65 s on 4 vCPUs (Intel Xeon)", "time_is_shared_with": ["PET-OMATPES", "MACE-MPA-0"]}, {"method": "PET-OMATPES (a learned potential that was trained on r²SCAN), at its own relaxed structure and not DFT's", "program": "UPET 0.3.1; MACE 0.3.16; ASE 3.30", "calculation": "a look by learned potentials", "values": {"volume": 9.22}, "minus_measured": {"volume": -0.41}, "vCPU_hours": 0.44, "longest_run": "The learned potentials MACE-MPA-0, PET-MAD, PET-OMat and PET-OMATPES, relaxation in each (80 atoms): 65 s on 4 vCPUs (Intel Xeon)", "time_is_shared_with": ["PET-OMat", "MACE-MPA-0"]}], "the local density approximation": [{"method": "LDA", "program": "our DFT code", "values": {"volume": 8.88, "a": 4.412, "b": 6.788, "c": 11.859}, "minus_measured": {"volume": -0.75, "a": -0.114, "b": -0.222, "c": -0.283}, "volume_above_measured_percent": -7.8, "magnetic_order": "none", "vCPU_hours": 4.7, "longest_run": "Our DFT code, LDA single point (80 atoms, 48 k-points, spin-polarised, light settings): 3.6 min on 16 vCPUs (Intel Xeon)"}], "GGAs": [{"method": "AM05", "program": "VASP 6.6.1", "values": {"volume": 9.05, "a": 4.433, "b": 6.851, "c": 11.922}, "minus_measured": {"volume": -0.58, "a": -0.093, "b": -0.159, "c": -0.22}, "volume_above_measured_percent": -6.0, "magnetic_order": "none"}, {"method": "BLYP", "program": "our DFT code", "values": {"volume": 9.74, "a": 4.596, "b": 6.921, "c": 12.253}, "minus_measured": {"volume": 0.11, "a": 0.07, "b": -0.089, "c": 0.111}, "volume_above_measured_percent": 1.2, "magnetic_order": "none", "vCPU_hours": 9.5, "longest_run": "Our DFT code, BLYP relaxation (40 atoms, 108 k-points, spin-polarised, 10 steps): 3.4 min on 16 vCPUs (AMD EPYC)"}, {"method": "PBE", "program": "VASP 6.6.1", "values": {"volume": 9.38, "a": 4.505, "b": 6.898, "c": 12.075}, "minus_measured": {"volume": -0.25, "a": -0.021, "b": -0.112, "c": -0.067}, "volume_above_measured_percent": -2.6, "magnetic_order": "none"}, {"method": "PBE", "program": "our DFT code", "values": {"volume": 9.38, "a": 4.503, "b": 6.899, "c": 12.072}, "minus_measured": {"volume": -0.25, "a": -0.023, "b": -0.111, "c": -0.07}, "volume_above_measured_percent": -2.6, "magnetic_order": "none", "vCPU_hours": 8.4, "longest_run": "Our DFT code, PBE single point (40 atoms, 80 k-points, spin-polarised, light settings): 3.0 min on 16 vCPUs (Intel Xeon)"}, {"method": "PBEsol", "program": "our DFT code", "values": {"volume": 9.09, "a": 4.446, "b": 6.844, "c": 11.946}, "minus_measured": {"volume": -0.54, "a": -0.08, "b": -0.166, "c": -0.196}, "volume_above_measured_percent": -5.6, "magnetic_order": "none", "vCPU_hours": 5.2, "longest_run": "Our DFT code, PBEsol single point (40 atoms, 120 k-points, spin-polarised, light settings): 2.1 min on 16 vCPUs (Intel Xeon)"}, {"method": "PBEsol", "program": "VASP 6.6.1", "values": {"volume": 9.1, "a": 4.446, "b": 6.859, "c": 11.938}, "minus_measured": {"volume": -0.53, "a": -0.08, "b": -0.151, "c": -0.204}, "volume_above_measured_percent": -5.5, "magnetic_order": "none"}, {"method": "revPBE", "program": "our DFT code", "values": {"volume": 9.5, "a": 4.524, "b": 6.927, "c": 12.124}, "minus_measured": {"volume": -0.13, "a": -0.002, "b": -0.083, "c": -0.018}, "volume_above_measured_percent": -1.4, "magnetic_order": "none", "vCPU_hours": 12, "longest_run": "Our DFT code, revPBE relaxation (40 atoms, 120 k-points, spin-polarised, 10 steps): 4.6 min on 16 vCPUs (Intel Xeon)"}, {"method": "RPBE", "program": "our DFT code", "values": {"volume": 9.54, "a": 4.532, "b": 6.937, "c": 12.143}, "minus_measured": {"volume": -0.09, "a": 0.006, "b": -0.073, "c": 0.001}, "volume_above_measured_percent": -0.9, "magnetic_order": "none", "vCPU_hours": 16, "longest_run": "Our DFT code, RPBE single point (40 atoms, 80 k-points, spin-polarised, light settings): 9.1 min on 32 vCPUs (AMD EPYC)"}], "GGAs with dispersion forces": [{"method": "BEEF-vdW", "program": "VASP 6.6.1", "values": {"volume": 9.41, "a": 4.504, "b": 6.921, "c": 12.071}, "minus_measured": {"volume": -0.22, "a": -0.022, "b": -0.089, "c": -0.071}, "volume_above_measured_percent": -2.3, "magnetic_order": "none"}, {"method": "optB86b-vdW", "program": "VASP 6.6.1", "values": {"volume": 9.24, "a": 4.475, "b": 6.881, "c": 12.006}, "minus_measured": {"volume": -0.39, "a": -0.051, "b": -0.129, "c": -0.136}, "volume_above_measured_percent": -4.0, "magnetic_order": "none"}, {"method": "optB88-vdW", "program": "VASP 6.6.1", "values": {"volume": 9.38, "a": 4.512, "b": 6.881, "c": 12.08}, "minus_measured": {"volume": -0.25, "a": -0.014, "b": -0.129, "c": -0.062}, "volume_above_measured_percent": -2.7, "magnetic_order": "none"}, {"method": "PBE+D3", "program": "our DFT code", "values": {"volume": 9.15, "a": 4.456, "b": 6.866, "c": 11.964}, "minus_measured": {"volume": -0.48, "a": -0.07, "b": -0.144, "c": -0.178}, "volume_above_measured_percent": -5.0, "magnetic_order": "none", "vCPU_hours": 6.9, "longest_run": "Our DFT code, PBE+D3 single point (40 atoms, 80 k-points, spin-polarised, light settings): 2.9 min on 16 vCPUs (Intel Xeon)"}, {"method": "rev-vdW-DF2", "program": "VASP 6.6.1", "values": {"volume": 9.26, "a": 4.479, "b": 6.881, "c": 12.012}, "minus_measured": {"volume": -0.37, "a": -0.047, "b": -0.129, "c": -0.13}, "volume_above_measured_percent": -3.9, "magnetic_order": "none"}, {"method": "revPBE+D3", "program": "our DFT code", "values": {"volume": 9.05, "a": 4.432, "b": 6.856, "c": 11.917}, "minus_measured": {"volume": -0.58, "a": -0.094, "b": -0.154, "c": -0.225}, "volume_above_measured_percent": -6.0, "magnetic_order": "none", "vCPU_hours": 8.1, "longest_run": "Our DFT code, revPBE+D3 single point (80 atoms, 48 k-points, spin-polarised, light settings): 2.7 min on 16 vCPUs (AMD EPYC)"}, {"method": "rVV10", "program": "VASP 6.6.1", "values": {"volume": 9.54, "a": 4.528, "b": 6.942, "c": 12.134}, "minus_measured": {"volume": -0.09, "a": 0.002, "b": -0.068, "c": -0.008}, "volume_above_measured_percent": -1.0, "magnetic_order": "none"}, {"method": "vdW-DF-cx", "program": "VASP 6.6.1", "values": {"volume": 9.16, "a": 4.455, "b": 6.869, "c": 11.967}, "minus_measured": {"volume": -0.47, "a": -0.071, "b": -0.141, "c": -0.175}, "volume_above_measured_percent": -4.9, "magnetic_order": "none"}, {"method": "vdW-DF2", "program": "VASP 6.6.1", "values": {"volume": 9.93, "a": 4.62, "b": 6.97, "c": 12.338}, "minus_measured": {"volume": 0.3, "a": 0.094, "b": -0.04, "c": 0.196}, "volume_above_measured_percent": 3.1, "magnetic_order": "none"}, {"method": "vdW-DF3-opt2", "program": "VASP 6.6.1", "values": {"volume": 9.23, "a": 4.474, "b": 6.874, "c": 12.001}, "minus_measured": {"volume": -0.4, "a": -0.052, "b": -0.136, "c": -0.141}, "volume_above_measured_percent": -4.2, "magnetic_order": "none"}], "meta-GGAs": [{"method": "MS2", "program": "VASP 6.6.1", "notes": ["In our tests on magnetic metals, MS2's runs in VASP on one structure settled in states up to 0.17 eV per atom apart."], "values": {"volume": 9.25, "a": 4.479, "b": 6.92, "c": 11.932}, "minus_measured": {"volume": -0.38, "a": -0.047, "b": -0.09, "c": -0.21}, "volume_above_measured_percent": -4.0, "magnetic_order": "antiferromagnetic"}, {"method": "OFR2", "program": "VASP 6.6.1", "values": {"volume": 9.2, "a": 4.476, "b": 6.848, "c": 12.01}, "minus_measured": {"volume": -0.43, "a": -0.05, "b": -0.162, "c": -0.132}, "volume_above_measured_percent": -4.4, "magnetic_order": "none"}, {"method": "revTPSS", "program": "VASP 6.6.1", "values": {"volume": 9.16, "a": 4.456, "b": 6.867, "c": 11.977}, "minus_measured": {"volume": -0.47, "a": -0.07, "b": -0.143, "c": -0.165}, "volume_above_measured_percent": -4.9, "magnetic_order": "none"}, {"method": "r²SCAN", "program": "our DFT code", "values": {"volume": 9.35, "a": 4.5, "b": 6.944, "c": 11.962}, "minus_measured": {"volume": -0.28, "a": -0.026, "b": -0.066, "c": -0.18}, "volume_above_measured_percent": -3.0, "magnetic_order": "antiferromagnetic", "vCPU_hours": 430, "H100_GPU_hours": 0.86, "longest_run": "Our DFT code, r²SCAN single point, with its SCF unconverged (40 atoms, 120 k-points, spin-polarised, light settings): 99 min on 4 vCPUs (Intel Xeon 6975P-C)"}, {"method": "r²SCAN", "program": "VASP 6.6.1", "values": {"volume": 9.28, "a": 4.493, "b": 6.924, "c": 11.932}, "minus_measured": {"volume": -0.35, "a": -0.033, "b": -0.086, "c": -0.21}, "volume_above_measured_percent": -3.6, "magnetic_order": "antiferromagnetic, undecided"}, {"method": "r²SCAN+D3", "program": "our DFT code", "values": {"volume": 9.18, "a": 4.467, "b": 6.906, "c": 11.905}, "minus_measured": {"volume": -0.45, "a": -0.059, "b": -0.104, "c": -0.237}, "volume_above_measured_percent": -4.7, "magnetic_order": "antiferromagnetic", "vCPU_hours": 382, "longest_run": "Our DFT code, r²SCAN+D3 single point (40 atoms, 120 k-points, spin-polarised, light settings): 35 min on 16 vCPUs (Intel Xeon)"}, {"method": "r²SCAN+D4", "program": "our DFT code", "values": {"volume": 9.25, "a": 4.482, "b": 6.923, "c": 11.927}, "minus_measured": {"volume": -0.38, "a": -0.044, "b": -0.087, "c": -0.215}, "volume_above_measured_percent": -3.9, "magnetic_order": "antiferromagnetic", "vCPU_hours": 492, "longest_run": "Our DFT code, r²SCAN+D4 relaxation (40 atoms, 112 k-points, spin-polarised, 19 steps): 1.9 h on 16 vCPUs (Intel Xeon)"}, {"method": "r²SCAN+rVV10", "program": "our DFT code", "values": {"volume": 9.25, "a": 4.482, "b": 6.924, "c": 11.921}, "minus_measured": {"volume": -0.38, "a": -0.044, "b": -0.086, "c": -0.221}, "volume_above_measured_percent": -4.0, "magnetic_order": "antiferromagnetic", "vCPU_hours": 499, "longest_run": "Our DFT code, r²SCAN+rVV10 relaxation (40 atoms, 112 k-points, spin-polarised, 15 steps): 2.3 h on 32 vCPUs (AMD EPYC)"}, {"method": "r²SCAN-L", "program": "VASP 6.6.1", "values": {"volume": 9.35, "a": 4.511, "b": 6.859, "c": 12.09}, "minus_measured": {"volume": -0.28, "a": -0.015, "b": -0.151, "c": -0.052}, "volume_above_measured_percent": -2.9, "magnetic_order": "none"}, {"method": "SCAN", "program": "VASP 6.6.1", "values": {"volume": 9.17, "a": 4.468, "b": 6.82, "c": 12.04}, "minus_measured": {"volume": -0.46, "a": -0.058, "b": -0.19, "c": -0.102}, "volume_above_measured_percent": -4.8, "magnetic_order": "antiferromagnetic, undecided"}], "hybrid functionals": [{"method": "B3LYP", "program": "our DFT code", "values": {"volume": 11.22}, "minus_measured": {"volume": 1.59}, "volume_above_measured_percent": 16.5, "magnetic_order": "ferrimagnetic", "vCPU_hours": 2673, "H100_GPU_hours": 0.86, "longest_run": "Our DFT code, B3LYP relaxation, unfinished (40 atoms, 54 k-points, spin-polarised): 10 h on 32 vCPUs (AMD EPYC)"}, {"method": "HSE06", "program": "our DFT code", "values": {"volume": 11.03}, "minus_measured": {"volume": 1.4}, "volume_above_measured_percent": 14.5, "magnetic_order": "ferrimagnetic", "vCPU_hours": 1118, "H100_GPU_hours": 0.86, "longest_run": "Our DFT code, HSE06 relaxation (40 atoms, 54 k-points, spin-polarised, 12 steps): 5.6 h on 32 vCPUs (AMD EPYC)"}, {"method": "HSE06+D3", "program": "our DFT code", "values": {"volume": 10.49, "a": 4.728, "b": 7.049, "c": 12.587}, "minus_measured": {"volume": 0.86, "a": 0.202, "b": 0.039, "c": 0.445}, "volume_above_measured_percent": 8.9, "magnetic_order": "ferrimagnetic", "vCPU_hours": 1008, "longest_run": "Our DFT code, HSE06+D3 relaxation (40 atoms, 30 k-points, spin-polarised, 26 steps): 8.5 h on 32 vCPUs (AMD EPYC)"}, {"method": "HSEsol", "program": "our DFT code", "values": {"volume": 10.53}, "minus_measured": {"volume": 0.9}, "volume_above_measured_percent": 9.3, "magnetic_order": "ferrimagnetic", "vCPU_hours": 950, "H100_GPU_hours": 0.86, "longest_run": "Our DFT code, HSEsol relaxation (40 atoms, 54 k-points, spin-polarised, 12 steps): 5.6 h on 32 vCPUs (AMD EPYC)"}, {"method": "PBE0", "program": "our DFT code", "values": {"volume": 10.87}, "minus_measured": {"volume": 1.24}, "volume_above_measured_percent": 12.8, "magnetic_order": "ferrimagnetic", "vCPU_hours": 1040, "H100_GPU_hours": 0.86, "longest_run": "Our DFT code, PBE0 relaxation (40 atoms, 54 k-points, spin-polarised, 8 steps): 5.0 h on 32 vCPUs (AMD EPYC)"}, {"method": "r²SCAN0", "program": "our DFT code", "values": {"volume": 11.41}, "minus_measured": {"volume": 1.78}, "volume_above_measured_percent": 18.5, "magnetic_order": "ferrimagnetic, undecided", "vCPU_hours": 1941, "H100_GPU_hours": 0.86, "longest_run": "Our DFT code, r²SCAN0 single point (40 atoms, 54 k-points, spin-polarised): 4.6 h on 32 vCPUs (AMD EPYC)"}]}, "without_a_value": [{"methods": ["r²SCANh in our DFT code", "r²SCAN in ABINIT"], "why": "It gave no result. It was stopped before it finished."}, {"methods": ["LAK in VASP"], "why": "It gave no result. The electrons did not reach self-consistency."}, {"methods": ["PBE+U in our DFT code"], "why": "Our set-up doesn't run it: PBE+U's Hubbard U and elements' energies were fitted to oxides, and don't hold in an alloy."}], "notes_on_the_results": {"notes_on_several_methods": [{"methods": ["B3LYP", "HSE06", "HSEsol", "PBE0", "r²SCAN0"], "note": "Its relaxed structure has space group P2_12_12_1."}]}}